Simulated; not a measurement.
{"formula": "NiSe2", "space_group": "Pa-3", "property": "magnetic order and moments", "units": {}, "notes": ["The measured volume is a single paper's, mostly at room temperature, and other papers' can differ from it by 1 or 2%.", "The starting structure is a measured one from the Crystallography Open Database, with 12 atoms in the primitive cell.", "The ground states with a U are in PBE+U (U = 6.2 eV on Ni).", "Each ground state has the lowest of a few collinear magnetic orders, which needn't be the real crystal's.", "A method without structure_from relaxed the crystal itself. Its time sums all of its runs on this crystal, with any search of magnetic orders. A method with structure_from starts from that ground state, whose runs its time leaves out, and so does one with relaxed_again_from, which then relaxes the crystal by its own method. Runs on elements and free atoms, which many crystals share, are mostly left out too. Machines differ, so like runs' times can differ severalfold. K-points are counted before symmetry."], "notes_on_several_methods": [{"methods": ["BLYP, among collinear orders", "RPBE, among collinear orders", "vdW-DF2, among collinear orders", "MS2, among collinear orders", "r²SCAN+D3, among collinear orders", "r²SCAN+rVV10, among collinear orders", "r²SCAN, among collinear orders in ABINIT 10.8.3"], "note": "The ground state's runs didn't search the filling of the open d or f shell, so a state of lower energy, perhaps with a gap, may have been missed."}], "measured": [{"quantity": "magnetic order", "value": "none", "conditions": "a Pauli paramagnet, down to 1.6 K, by NMR and magnetic susceptibility", "source": "Inoue et al., Journal of the Physical Society of Japan, 1980"}], "calculated": {"the local density approximation": [{"method": "LDA, among collinear orders", "program": "our DFT code", "values": {"magnetic order": "none"}, "volume_above_measured_percent": -9.1, "vCPU_hours": 0.74, "longest_run": "Our DFT code, LDA relaxation (12 atoms, 250 k-points, 7 steps): 70 s on 4 vCPUs (Intel Xeon)"}], "GGAs": [{"method": "AM05, among collinear orders", "program": "VASP 6.6.1", "values": {"magnetic order": "none"}, "volume_above_measured_percent": -6.9}, {"method": "BLYP, among collinear orders", "program": "our DFT code", "qualified_as": {"magnetic order": "undecided"}, "values": {"magnetic order": "antiferromagnetic"}, "volume_above_measured_percent": 9.3, "vCPU_hours": 2.3, "longest_run": "Our DFT code, BLYP single point (24 atoms, 64 k-points, spin-polarised, light settings): 3.4 min on 4 vCPUs (Intel Xeon)"}, {"method": "PBE, among collinear orders", "program": "VASP 6.6.1", "values": {"magnetic order": "none"}, "volume_above_measured_percent": -1.1}, {"method": "PBE, among collinear orders", "program": "our DFT code", "values": {"magnetic order": "none"}, "volume_above_measured_percent": -1.2, "vCPU_hours": 1.0, "longest_run": "Our DFT code, PBE relaxation (12 atoms, 250 k-points, 6 steps): 86 s on 4 vCPUs (Intel Xeon)"}, {"method": "PBEsol, among collinear orders", "program": "our DFT code", "values": {"magnetic order": "none"}, "volume_above_measured_percent": -6.7, "vCPU_hours": 0.67, "longest_run": "Our DFT code, PBEsol relaxation (12 atoms, 250 k-points, 7 steps): 76 s on 4 vCPUs (Intel Xeon)"}, {"method": "PBEsol, among collinear orders", "program": "VASP 6.6.1", "values": {"magnetic order": "none"}, "volume_above_measured_percent": -6.5}, {"method": "revPBE, among collinear orders", "program": "our DFT code", "values": {"magnetic order": "none"}, "volume_above_measured_percent": 1.7, "vCPU_hours": 1.6, "longest_run": "Our DFT code, revPBE single point (24 atoms, 128 k-points, spin-polarised, light settings): 2.7 min on 16 vCPUs (Intel Xeon)"}, {"method": "RPBE, among collinear orders", "program": "our DFT code", "qualified_as": {"magnetic order": "undecided"}, "values": {"magnetic order": "antiferromagnetic"}, "volume_above_measured_percent": 3.3, "vCPU_hours": 6.5, "longest_run": "Our DFT code, RPBE relaxation (12 atoms, 432 k-points, spin-polarised, 7 steps): 9.7 min on 16 vCPUs (AMD EPYC)"}], "GGAs with dispersion forces": [{"method": "BEEF-vdW, among collinear orders", "program": "VASP 6.6.1", "values": {"magnetic order": "none"}, "volume_above_measured_percent": 2.9}, {"method": "optB86b-vdW, among collinear orders", "program": "VASP 6.6.1", "values": {"magnetic order": "none"}, "volume_above_measured_percent": -2.8}, {"method": "optB88-vdW, among collinear orders", "program": "VASP 6.6.1", "values": {"magnetic order": "none"}, "volume_above_measured_percent": 0.0}, {"method": "PBE+D3, among collinear orders", "program": "our DFT code", "caution": "Some of these results are doubtful; see the notes after them.", "values": {"magnetic order": "none"}, "volume_above_measured_percent": -5.3, "vCPU_hours": 0.94, "longest_run": "Our DFT code, PBE+D3 relaxation (12 atoms, 250 k-points, 6 steps): 83 s on 4 vCPUs (Intel Xeon)", "notes_on_the_results": {"notes": ["D3's coefficients change steeply with this crystal's size, which may have given it a false cell, energy, modulus or magnetic order."]}}, {"method": "rev-vdW-DF2, among collinear orders", "program": "VASP 6.6.1", "values": {"magnetic order": "none"}, "volume_above_measured_percent": -2.7}, {"method": "revPBE+D3, among collinear orders", "program": "our DFT code", "caution": "Some of these results are doubtful; see the notes after them.", "values": {"magnetic order": "none"}, "volume_above_measured_percent": -6.9, "vCPU_hours": 0.87, "longest_run": "Our DFT code, revPBE+D3 relaxation (12 atoms, 250 k-points, 6 steps): 83 s on 4 vCPUs (Intel Xeon)", "notes_on_the_results": {"notes": ["D3's coefficients change steeply with this crystal's size, which may have given it a false cell, energy, modulus or magnetic order."]}}, {"method": "rVV10, among collinear orders", "program": "VASP 6.6.1", "values": {"magnetic order": "none"}, "volume_above_measured_percent": 3.5}, {"method": "vdW-DF-cx, among collinear orders", "program": "VASP 6.6.1", "values": {"magnetic order": "none"}, "volume_above_measured_percent": -5.0}, {"method": "vdW-DF2, among collinear orders", "program": "VASP 6.6.1", "values": {"magnetic order": "antiferromagnetic"}, "volume_above_measured_percent": 15.5}, {"method": "vdW-DF3-opt2, among collinear orders", "program": "VASP 6.6.1", "values": {"magnetic order": "none"}, "volume_above_measured_percent": -3.1}], "meta-GGAs": [{"method": "LAK, among collinear orders", "program": "VASP 6.6.1", "values": {"magnetic order": "antiferromagnetic"}, "volume_above_measured_percent": 13.0}, {"method": "MS2, among collinear orders", "program": "VASP 6.6.1", "notes": ["In our tests on magnetic metals, MS2's runs in VASP on one structure settled in states up to 0.17 eV per atom apart."], "values": {"magnetic order": "antiferromagnetic"}, "volume_above_measured_percent": 1.9}, {"method": "revTPSS, among collinear orders", "program": "VASP 6.6.1", "values": {"magnetic order": "none"}, "volume_above_measured_percent": -5.5}, {"method": "r²SCAN+D3, among collinear orders", "program": "our DFT code", "notes": ["In our tests, without D3, r²SCAN made most magnetic metals' net moments too large, a few by over half. A weak moment can be several times too large, and even a large one may not be real."], "values": {"magnetic order": "antiferromagnetic"}, "volume_above_measured_percent": 1.1, "vCPU_hours": 6.9, "longest_run": "Our DFT code, r²SCAN+D3 relaxation (12 atoms, 250 k-points, spin-polarised, 8 steps): 2.9 min on 16 vCPUs (Intel Xeon)"}, {"method": "r²SCAN+D4, among collinear orders", "program": "our DFT code", "values": {"magnetic order": "antiferromagnetic"}, "volume_above_measured_percent": 2.1, "vCPU_hours": 12, "longest_run": "Our DFT code, r²SCAN+D4 single point (12 atoms, 250 k-points, spin-polarised, light settings): 4.9 min on 4 vCPUs (AMD EPYC)"}, {"method": "r²SCAN+rVV10, among collinear orders", "program": "our DFT code", "notes": ["In our tests, without rVV10, r²SCAN made most magnetic metals' net moments too large, a few by over half. A weak moment can be several times too large, and even a large one may not be real."], "values": {"magnetic order": "antiferromagnetic"}, "volume_above_measured_percent": 1.6, "vCPU_hours": 5.2, "longest_run": "Our DFT code, r²SCAN+rVV10 single point (12 atoms, 250 k-points, spin-polarised, light settings): 6.2 min on 4 vCPUs (Intel Xeon)"}, {"method": "r²SCAN, among collinear orders", "program": "our DFT code", "values": {"magnetic order": "antiferromagnetic"}, "volume_above_measured_percent": 3.7, "vCPU_hours": 9.4, "longest_run": "Our DFT code, r²SCAN single point with band energies (24 atoms, 216 k-points, bands at 96 k-points, spin-polarised): 8.3 min on 16 vCPUs (Intel Xeon)"}, {"method": "r²SCAN, among collinear orders", "program": "VASP 6.6.1", "values": {"magnetic order": "antiferromagnetic"}, "volume_above_measured_percent": 3.7}, {"method": "r²SCAN, among collinear orders", "program": "ABINIT 10.8.3", "notes": ["In our tests r²SCAN made most magnetic metals' net moments too large, a few by over half. A weak moment can be several times too large, and even a large one may not be real."], "caution": "Some of these results are doubtful; see the notes after them.", "values": {"magnetic order": "antiferromagnetic"}, "volume_above_measured_percent": 3.5, "notes_on_the_results": {"notes": ["The order that is lowest in the list has no final run to set against this one, so the pattern of the opposed spins is in doubt."]}}], "functionals with a Hubbard U": [{"method": "PBE+U, among collinear orders", "program": "our DFT code", "values": {"magnetic order": "antiferromagnetic"}, "volume_above_measured_percent": 11.2, "vCPU_hours": 8.0, "longest_run": "Our DFT code, PBE+U relaxation (12 atoms, 250 k-points, spin-polarised, 9 steps): 5.0 min on 16 vCPUs (AMD EPYC)"}], "hybrid functionals": [{"method": "B3LYP, among a few collinear orders from r²SCAN's search", "program": "our DFT code", "values": {"magnetic order": "antiferromagnetic"}, "volume_above_measured_percent": 13.2, "vCPU_hours": 15, "longest_run": "Our DFT code, B3LYP single point with band energies (24 atoms, 18 k-points, bands at 7 k-points, spin-polarised): 7.0 min on 32 vCPUs (Intel Xeon)"}, {"method": "HSE06+D3, among a few collinear orders from r²SCAN's search", "program": "our DFT code", "caution": "Some of these results are doubtful; see the notes after them.", "values": {"magnetic order": "antiferromagnetic"}, "volume_above_measured_percent": 0.8, "vCPU_hours": 73, "longest_run": "Our DFT code, HSE06+D3 relaxation (12 atoms, 54 k-points, spin-polarised, 5 steps): 46 min on 16 vCPUs (AMD EPYC)", "notes_on_the_results": {"notes": ["D3's coefficients change steeply with this crystal's size, which may have given it a false cell, energy, modulus or magnetic order."]}}, {"method": "HSE06, among a few collinear orders from r²SCAN's search", "program": "our DFT code", "values": {"magnetic order": "antiferromagnetic"}, "volume_above_measured_percent": 6.4, "vCPU_hours": 45, "longest_run": "Our DFT code, HSE06 relaxation (24 atoms, 16 k-points, spin-polarised, 5 steps): 33 min on 32 vCPUs (Intel Xeon)"}, {"method": "HSEsol, among a few collinear orders from r²SCAN's search", "program": "our DFT code", "values": {"magnetic order": "antiferromagnetic"}, "volume_above_measured_percent": 1.6, "vCPU_hours": 52, "longest_run": "Our DFT code, HSEsol relaxation (24 atoms, 16 k-points, spin-polarised, 5 steps): 44 min on 32 vCPUs (AMD EPYC)"}, {"method": "PBE0, among a few collinear orders from r²SCAN's search", "program": "our DFT code", "values": {"magnetic order": "antiferromagnetic"}, "volume_above_measured_percent": 6.5, "vCPU_hours": 16, "longest_run": "Our DFT code, PBE0 single point (24 atoms, 16 k-points, spin-polarised): 5.8 min on 32 vCPUs (Intel Xeon)"}, {"method": "r²SCAN0, among a few collinear orders from r²SCAN's search", "program": "our DFT code", "values": {"magnetic order": "antiferromagnetic"}, "volume_above_measured_percent": 7.8, "vCPU_hours": 15, "longest_run": "Our DFT code, r²SCAN0 single point (24 atoms, 16 k-points, spin-polarised): 5.8 min on 32 vCPUs (AMD EPYC)"}, {"method": "r²SCANh, among a few collinear orders from r²SCAN's search", "program": "our DFT code", "values": {"magnetic order": "antiferromagnetic"}, "volume_above_measured_percent": 5.8, "vCPU_hours": 12, "longest_run": "Our DFT code, PBEsol+U search for the lowest filling of the orbitals (12 atoms, 3×3×3 k-mesh, spin-polarised, light settings): 5.0 min on 4 vCPUs (Intel Xeon)"}]}, "without_a_value": [{"methods": ["SCAN in VASP"], "why": "Our set-up doesn't run it."}]}